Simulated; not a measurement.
{"formula": "CoP3", "space_group": "Im-3", "property": "cell", "units": {"volume": "Å³ per atom", "a": "Å"}, "notes": ["The measured volume is a single paper's, mostly at room temperature, and other papers' can differ from it by 1 or 2%.", "A calculated cell leaves out zero-point and thermal expansion, unless its method names them.", "The starting structure is a measured one from the Crystallography Open Database, with 16 atoms in the primitive cell.", "The ground states with a U are in PBE+U (U = 3.32 eV on Co).", "A method without structure_from relaxed the crystal itself. Its time sums all of its runs on this crystal, with any search of magnetic orders. A method with structure_from starts from that ground state, whose runs its time leaves out, and so does one with relaxed_again_from, which then relaxes the crystal by its own method. Runs on elements and free atoms, which many crystals share, are mostly left out too. Machines differ, so like runs' times can differ severalfold. K-points are counted before symmetry."], "measured": [{"quantity": "volume", "value": 14.33, "conditions": "at an unlisted temperature", "source": "Jeitschko et al., Zeitschrift für anorganische und allgemeine Chemie 626, 1112, 2000; COD 1526482"}, {"quantity": "a", "value": 7.711, "conditions": "at an unlisted temperature", "source": "Jeitschko et al., Zeitschrift für anorganische und allgemeine Chemie 626, 1112, 2000; COD 1526482"}], "calculated": {"learned potentials": [{"method": "MACE-MPA-0 (a learned potential that was trained on PBE), at its own relaxed structure and not DFT's", "program": "UPET 0.3.1; MACE 0.3.16; ASE 3.30", "calculation": "a look by learned potentials", "values": {"volume": 14.53}, "minus_measured": {"volume": 0.2}, "vCPU_hours": 0.27, "longest_run": "The learned potentials MACE-MPA-0, PET-MAD, PET-OMat and PET-OMATPES, relaxation in each (10 atoms): 42 s on 4 vCPUs (AMD EPYC)", "time_is_shared_with": ["PET-OMATPES", "PET-OMat"]}, {"method": "PET-OMat (a learned potential that was trained on PBE), at its own relaxed structure and not DFT's", "program": "UPET 0.3.1; MACE 0.3.16; ASE 3.30", "calculation": "a look by learned potentials", "values": {"volume": 14.38}, "minus_measured": {"volume": 0.05}, "vCPU_hours": 0.27, "longest_run": "The learned potentials MACE-MPA-0, PET-MAD, PET-OMat and PET-OMATPES, relaxation in each (10 atoms): 42 s on 4 vCPUs (AMD EPYC)", "time_is_shared_with": ["PET-OMATPES", "MACE-MPA-0"]}, {"method": "PET-OMATPES (a learned potential that was trained on r²SCAN), at its own relaxed structure and not DFT's", "program": "UPET 0.3.1; MACE 0.3.16; ASE 3.30", "calculation": "a look by learned potentials", "values": {"volume": 14.15}, "minus_measured": {"volume": -0.18}, "vCPU_hours": 0.27, "longest_run": "The learned potentials MACE-MPA-0, PET-MAD, PET-OMat and PET-OMATPES, relaxation in each (10 atoms): 42 s on 4 vCPUs (AMD EPYC)", "time_is_shared_with": ["PET-OMat", "MACE-MPA-0"]}], "the local density approximation": [{"method": "LDA", "program": "our DFT code", "values": {"volume": 13.68, "a": 7.593}, "minus_measured": {"volume": -0.65, "a": -0.118}, "volume_above_measured_percent": -4.5, "vCPU_hours": 0.099, "longest_run": "Our DFT code, LDA relaxation (16 atoms, 6×6×6 k-mesh, 5 steps): 15 s on 4 vCPUs (AMD EPYC)"}], "GGAs": [{"method": "AM05", "program": "VASP 6.6.1", "values": {"volume": 13.87, "a": 7.627}, "minus_measured": {"volume": -0.46, "a": -0.084}, "volume_above_measured_percent": -3.2}, {"method": "BLYP", "program": "our DFT code", "values": {"volume": 15.3, "a": 7.882}, "minus_measured": {"volume": 0.97, "a": 0.171}, "volume_above_measured_percent": 6.8, "vCPU_hours": 0.11, "longest_run": "Our DFT code, BLYP relaxation (16 atoms, 6×6×6 k-mesh, 6 steps): 20 s on 4 vCPUs (AMD EPYC)"}, {"method": "PBE", "program": "VASP 6.6.1", "values": {"volume": 14.41, "a": 7.725}, "minus_measured": {"volume": 0.08, "a": 0.014}, "volume_above_measured_percent": 0.6}, {"method": "PBE", "program": "our DFT code", "values": {"volume": 14.39, "a": 7.723}, "minus_measured": {"volume": 0.06, "a": 0.012}, "volume_above_measured_percent": 0.5, "vCPU_hours": 0.13, "longest_run": "Our DFT code, PBE relaxation (16 atoms, 6×6×6 k-mesh, 4 steps): 32 s on 4 vCPUs (AMD EPYC)"}, {"method": "PBEsol", "program": "our DFT code", "values": {"volume": 13.93, "a": 7.64}, "minus_measured": {"volume": -0.4, "a": -0.071}, "volume_above_measured_percent": -2.7, "vCPU_hours": 0.1, "longest_run": "Our DFT code, PBEsol relaxation (16 atoms, 6×6×6 k-mesh, 5 steps): 16 s on 4 vCPUs (AMD EPYC)"}, {"method": "PBEsol", "program": "VASP 6.6.1", "values": {"volume": 13.94, "a": 7.641}, "minus_measured": {"volume": -0.39, "a": -0.07}, "volume_above_measured_percent": -2.7}, {"method": "revPBE", "program": "our DFT code", "values": {"volume": 14.58, "a": 7.757}, "minus_measured": {"volume": 0.25, "a": 0.046}, "volume_above_measured_percent": 1.8, "vCPU_hours": 0.11, "longest_run": "Our DFT code, revPBE relaxation (16 atoms, 6×6×6 k-mesh, 5 steps): 18 s on 4 vCPUs (AMD EPYC)"}, {"method": "RPBE", "program": "our DFT code", "values": {"volume": 14.66, "a": 7.77}, "minus_measured": {"volume": 0.33, "a": 0.059}, "volume_above_measured_percent": 2.3, "vCPU_hours": 0.1, "longest_run": "Our DFT code, RPBE relaxation (16 atoms, 6×6×6 k-mesh, 5 steps): 16 s on 4 vCPUs (AMD EPYC)"}, {"method": "PBEsol, at 300 K with vibrations, on the crystal relaxed again in that", "program": "Our DFT code; the learned potential PET-OMAD; the learned potential PET-MAD; the learned potential PET-OMat", "relaxed_again_from": "r²SCAN", "calculation": "quasi-harmonic phonons", "notes": ["Learned potentials only chose its wavevectors and screened its stability."], "values": {"volume": 14.05}, "details": {"volume": "and 13.93 without them"}, "minus_measured": {"volume": -0.28}, "vCPU_hours": 2.2, "longest_run": "Our DFT code, PBEsol single point (32 atoms, 75 k-points): 32 s on 16 vCPUs (Intel Xeon)"}], "GGAs with dispersion forces": [{"method": "BEEF-vdW", "program": "VASP 6.6.1", "values": {"volume": 14.51, "a": 7.743}, "minus_measured": {"volume": 0.18, "a": 0.032}, "volume_above_measured_percent": 1.3}, {"method": "optB86b-vdW", "program": "VASP 6.6.1", "values": {"volume": 14.29, "a": 7.705}, "minus_measured": {"volume": -0.04, "a": -0.006}, "volume_above_measured_percent": -0.2}, {"method": "optB88-vdW", "program": "VASP 6.6.1", "values": {"volume": 14.59, "a": 7.758}, "minus_measured": {"volume": 0.26, "a": 0.047}, "volume_above_measured_percent": 1.8}, {"method": "PBE+D3", "program": "our DFT code", "values": {"volume": 13.93, "a": 7.64}, "minus_measured": {"volume": -0.4, "a": -0.071}, "volume_above_measured_percent": -2.7, "vCPU_hours": 0.18, "longest_run": "Our DFT code, PBE+D3 relaxation (16 atoms, 6×6×6 k-mesh, 5 steps): 39 s on 4 vCPUs (AMD EPYC)"}, {"method": "rev-vdW-DF2", "program": "VASP 6.6.1", "values": {"volume": 14.32, "a": 7.709}, "minus_measured": {"volume": -0.01, "a": -0.002}, "volume_above_measured_percent": -0.1}, {"method": "revPBE+D3", "program": "our DFT code", "values": {"volume": 13.67, "a": 7.591}, "minus_measured": {"volume": -0.66, "a": -0.12}, "volume_above_measured_percent": -4.6, "vCPU_hours": 0.099, "longest_run": "Our DFT code, revPBE+D3 relaxation (16 atoms, 6×6×6 k-mesh, 5 steps): 16 s on 4 vCPUs (AMD EPYC)"}, {"method": "rVV10", "program": "VASP 6.6.1", "values": {"volume": 14.86, "a": 7.806}, "minus_measured": {"volume": 0.53, "a": 0.095}, "volume_above_measured_percent": 3.7}, {"method": "vdW-DF-cx", "program": "VASP 6.6.1", "values": {"volume": 14.11, "a": 7.672}, "minus_measured": {"volume": -0.22, "a": -0.039}, "volume_above_measured_percent": -1.5}, {"method": "vdW-DF2", "program": "VASP 6.6.1", "values": {"volume": 15.84, "a": 7.974}, "minus_measured": {"volume": 1.51, "a": 0.263}, "volume_above_measured_percent": 10.6}, {"method": "vdW-DF3-opt2", "program": "VASP 6.6.1", "values": {"volume": 14.27, "a": 7.701}, "minus_measured": {"volume": -0.06, "a": -0.01}, "volume_above_measured_percent": -0.4}], "meta-GGAs": [{"method": "LAK", "program": "VASP 6.6.1", "values": {"volume": 14.7, "a": 7.777}, "minus_measured": {"volume": 0.37, "a": 0.066}, "volume_above_measured_percent": 2.6}, {"method": "MS2", "program": "VASP 6.6.1", "values": {"volume": 14.26, "a": 7.699}, "minus_measured": {"volume": -0.07, "a": -0.012}, "volume_above_measured_percent": -0.5}, {"method": "OFR2", "program": "VASP 6.6.1", "values": {"volume": 14.18, "a": 7.685}, "minus_measured": {"volume": -0.15, "a": -0.026}, "volume_above_measured_percent": -1.0}, {"method": "revTPSS", "program": "VASP 6.6.1", "values": {"volume": 14.01, "a": 7.654}, "minus_measured": {"volume": -0.32, "a": -0.057}, "volume_above_measured_percent": -2.2}, {"method": "r²SCAN", "program": "our DFT code", "values": {"volume": 14.21, "a": 7.69}, "minus_measured": {"volume": -0.12, "a": -0.021}, "volume_above_measured_percent": -0.8, "vCPU_hours": 0.27, "longest_run": "Our DFT code, r²SCAN single point with band energies (16 atoms, 6×6×6 k-mesh, bands at 57 k-points): 73 s on 4 vCPUs (AMD EPYC 7571)"}, {"method": "r²SCAN", "program": "VASP 6.6.1", "values": {"volume": 14.19, "a": 7.687}, "minus_measured": {"volume": -0.14, "a": -0.024}, "volume_above_measured_percent": -0.9}, {"method": "r²SCAN", "program": "ABINIT 10.8.3", "values": {"volume": 14.27, "a": 7.701}, "minus_measured": {"volume": -0.06, "a": -0.01}, "volume_above_measured_percent": -0.4}, {"method": "r²SCAN+D3", "program": "our DFT code", "values": {"volume": 14.0, "a": 7.651}, "minus_measured": {"volume": -0.33, "a": -0.06}, "volume_above_measured_percent": -2.3, "vCPU_hours": 0.19, "longest_run": "Our DFT code, r²SCAN+D3 single point (16 atoms, 6×6×6 k-mesh, spin-polarised, light settings): 20 s on 4 vCPUs (AMD EPYC)"}, {"method": "r²SCAN+D4", "program": "our DFT code", "values": {"volume": 14.07, "a": 7.664}, "minus_measured": {"volume": -0.26, "a": -0.047}, "volume_above_measured_percent": -1.8, "vCPU_hours": 0.21, "longest_run": "Our DFT code, r²SCAN+D4 single point (16 atoms, 6×6×6 k-mesh, spin-polarised, light settings): 20 s on 4 vCPUs (AMD EPYC)"}, {"method": "r²SCAN+rVV10", "program": "our DFT code", "values": {"volume": 14.13, "a": 7.675}, "minus_measured": {"volume": -0.2, "a": -0.036}, "volume_above_measured_percent": -1.4, "vCPU_hours": 0.29, "longest_run": "Our DFT code, r²SCAN+rVV10 single point (16 atoms, 4×4×4 k-mesh, spin-polarised): 21 s on 4 vCPUs (AMD EPYC)"}, {"method": "r²SCAN-L", "program": "VASP 6.6.1", "values": {"volume": 14.43, "a": 7.729}, "minus_measured": {"volume": 0.1, "a": 0.018}, "volume_above_measured_percent": 0.7}, {"method": "r²SCAN, at 300 K with vibrations", "program": "Our DFT code; the learned potential PET-OMAD; the learned potential PET-MAD; the learned potential PET-OMat", "structure_from": "r²SCAN", "calculation": "quasi-harmonic phonons", "notes": ["Learned potentials only chose its wavevectors and screened its stability."], "values": {"volume": 14.33}, "details": {"volume": "and 14.21 without them"}, "minus_measured": {"volume": 0.0}, "vCPU_hours": 7.7, "H100_GPU_hours": 0.0038, "longest_run": "Our DFT code, r²SCAN single point (32 atoms, 75 k-points, 538 eV cutoff): 7.4 min on 4 vCPUs (Intel Xeon)"}], "functionals with a Hubbard U": [{"method": "PBE+U", "program": "our DFT code", "values": {"volume": 14.43, "a": 7.729}, "minus_measured": {"volume": 0.1, "a": 0.018}, "volume_above_measured_percent": 0.7, "vCPU_hours": 0.14, "longest_run": "Our DFT code, PBE+U relaxation (16 atoms, 6×6×6 k-mesh, 4 steps): 16 s on 4 vCPUs (AMD EPYC)"}], "hybrid functionals": [{"method": "B3LYP", "program": "our DFT code", "values": {"volume": 14.79, "a": 7.793}, "minus_measured": {"volume": 0.46, "a": 0.082}, "volume_above_measured_percent": 3.2, "vCPU_hours": 2.1, "longest_run": "Our DFT code, B3LYP relaxation (16 atoms, 4×4×4 k-mesh, 5 steps): 3.2 min on 16 vCPUs (AMD EPYC)"}, {"method": "HSE06", "program": "our DFT code", "values": {"volume": 14.03, "a": 7.657}, "minus_measured": {"volume": -0.3, "a": -0.054}, "volume_above_measured_percent": -2.1, "vCPU_hours": 1.1, "longest_run": "Our DFT code, HSE06 relaxation (16 atoms, 4×4×4 k-mesh, 4 steps): 76 s on 16 vCPUs (AMD EPYC)"}, {"method": "HSE06+D3", "program": "our DFT code", "values": {"volume": 13.54, "a": 7.566}, "minus_measured": {"volume": -0.79, "a": -0.145}, "volume_above_measured_percent": -5.5, "vCPU_hours": 1.7, "longest_run": "Our DFT code, HSE06+D3 single point (16 atoms, 4×4×4 k-mesh, spin-polarised): 2.1 min on 16 vCPUs (Intel Xeon)"}, {"method": "HSEsol", "program": "our DFT code", "values": {"volume": 13.73, "a": 7.602}, "minus_measured": {"volume": -0.6, "a": -0.109}, "volume_above_measured_percent": -4.2, "vCPU_hours": 1.5, "longest_run": "Our DFT code, HSEsol single point (16 atoms, 4×4×4 k-mesh, spin-polarised): 2.1 min on 16 vCPUs (Intel Xeon)"}, {"method": "PBE0", "program": "our DFT code", "values": {"volume": 14.02, "a": 7.655}, "minus_measured": {"volume": -0.31, "a": -0.056}, "volume_above_measured_percent": -2.2, "vCPU_hours": 1.7, "longest_run": "Our DFT code, PBE0 single point (16 atoms, 4×4×4 k-mesh, spin-polarised): 2.1 min on 16 vCPUs (Intel Xeon)"}, {"method": "r²SCAN0", "program": "our DFT code", "values": {"volume": 13.97, "a": 7.647}, "minus_measured": {"volume": -0.36, "a": -0.064}, "volume_above_measured_percent": -2.5, "vCPU_hours": 2.1, "longest_run": "Our DFT code, r²SCAN0 relaxation (16 atoms, 4×4×4 k-mesh, 4 steps): 2.6 min on 16 vCPUs (Intel Xeon)"}, {"method": "r²SCANh", "program": "our DFT code", "values": {"volume": 14.09, "a": 7.667}, "minus_measured": {"volume": -0.24, "a": -0.044}, "volume_above_measured_percent": -1.7, "vCPU_hours": 1.8, "longest_run": "Our DFT code, r²SCANh single point (16 atoms, 4×4×4 k-mesh, spin-polarised): 1.7 min on 16 vCPUs (AMD EPYC)"}]}, "without_a_value": [{"methods": ["SCAN in VASP"], "why": "Our set-up doesn't run it."}, {"methods": ["AFQMC on the volume, on r²SCAN in our DFT code"], "why": "Our set-up doesn't run it: As it's set up here, AFQMC walks closed shells at one k-point, so it takes only an insulator without moments, and this crystal isn't one."}]}